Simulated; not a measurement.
{"formula": "Dy3Ga5O12", "space_group": "Ia-3d", "property": "cell", "units": {"volume": "Å³ per atom", "a": "Å"}, "notes": ["The measured volume is a single paper's, mostly at room temperature, and other papers' can differ from it by 1 or 2%.", "A calculated cell leaves out zero-point and thermal expansion, unless its method names them.", "The starting structure is a measured one from the Crystallography Open Database, with 80 atoms in the primitive cell.", "Our PAW files hold the 4f electrons of Dy in the core, as those of a trivalent ion, so its 4f moments and levels are left out unless a method treats that shell by name.", "A method without structure_from relaxed the crystal itself. Its time sums all of its runs on this crystal, with any search of magnetic orders. A method with structure_from starts from that ground state, whose runs its time leaves out, and so does one with relaxed_again_from, which then relaxes the crystal by its own method. Runs on elements and free atoms, which many crystals share, are mostly left out too. Machines differ, so like runs' times can differ severalfold. K-points are counted before symmetry."], "measured": [{"quantity": "volume", "value": 11.65, "conditions": "at 300 K", "source": "Patzke et al., Zeitschrift für Kristallographie - New Crystal Structures 214, 143, 1999; COD 8101510"}, {"quantity": "a", "value": 12.306, "conditions": "at 300 K", "source": "Patzke et al., Zeitschrift für Kristallographie - New Crystal Structures 214, 143, 1999; COD 8101510"}], "calculated": {"the local density approximation": [{"method": "LDA", "program": "dft", "values": {"volume": 11.14, "a": 12.125}, "minus_measured": {"volume": -0.51, "a": -0.181}, "volume_above_measured_percent": -4.4, "vCPU_hours": 1.2, "longest_run": "LDA single point with band energies (80 atoms, 3×3×3 k-mesh, bands at 8 k-points): 63 s on 16 vCPUs (Intel Xeon)"}], "GGAs": [{"method": "BLYP", "program": "dft", "values": {"volume": 12.31, "a": 12.534}, "minus_measured": {"volume": 0.66, "a": 0.228}, "volume_above_measured_percent": 5.7, "vCPU_hours": 1.1, "longest_run": "BLYP relaxation (80 atoms, 3×3×3 k-mesh, 6 steps): 2.4 min on 16 vCPUs (Intel Xeon)"}, {"method": "PBE", "program": "dft", "values": {"volume": 11.95, "a": 12.41}, "minus_measured": {"volume": 0.3, "a": 0.104}, "volume_above_measured_percent": 2.6, "vCPU_hours": 0.8, "longest_run": "PBE relaxation (80 atoms, 3×3×3 k-mesh, 5 steps): 63 s on 16 vCPUs (AMD EPYC)"}, {"method": "PBEsol", "program": "dft", "values": {"volume": 11.5, "a": 12.253}, "minus_measured": {"volume": -0.15, "a": -0.053}, "volume_above_measured_percent": -1.3, "vCPU_hours": 1.0, "longest_run": "PBEsol relaxation (80 atoms, 3×3×3 k-mesh, 4 steps): 79 s on 16 vCPUs (Intel Xeon)"}, {"method": "revPBE", "program": "dft", "values": {"volume": 12.19, "a": 12.495}, "minus_measured": {"volume": 0.54, "a": 0.189}, "volume_above_measured_percent": 4.7, "vCPU_hours": 1.1, "longest_run": "revPBE single point (80 atoms, 3×3×3 k-mesh, spin-polarised): 55 s on 16 vCPUs (AMD EPYC)"}, {"method": "RPBE", "program": "dft", "values": {"volume": 12.29, "a": 12.528}, "minus_measured": {"volume": 0.64, "a": 0.222}, "volume_above_measured_percent": 5.5, "vCPU_hours": 1.0, "longest_run": "RPBE single point (80 atoms, 3×3×3 k-mesh, spin-polarised): 71 s on 16 vCPUs (Intel Xeon)"}], "GGAs with dispersion forces": [{"method": "PBE+D3", "program": "dft", "values": {"volume": 11.72, "a": 12.331}, "minus_measured": {"volume": 0.07, "a": 0.025}, "volume_above_measured_percent": 0.6, "vCPU_hours": 0.88, "longest_run": "PBE+D3 relaxation (80 atoms, 3×3×3 k-mesh, 5 steps): 57 s on 16 vCPUs (AMD EPYC)"}, {"method": "revPBE+D3", "program": "dft", "values": {"volume": 11.74, "a": 12.338}, "minus_measured": {"volume": 0.09, "a": 0.032}, "volume_above_measured_percent": 0.8, "vCPU_hours": 0.83, "longest_run": "revPBE+D3 single point (80 atoms, 3×3×3 k-mesh, spin-polarised): 60 s on 16 vCPUs (Intel Xeon)"}], "meta-GGAs": [{"method": "r²SCAN", "program": "dft", "values": {"volume": 11.54, "a": 12.267}, "minus_measured": {"volume": -0.11, "a": -0.039}, "volume_above_measured_percent": -0.9, "vCPU_hours": 0.57, "longest_run": "r²SCAN single point with band energies (80 atoms, 3×3×3 k-mesh, bands at 8 k-points): 36 s on 16 vCPUs (Intel Xeon)"}, {"method": "r²SCAN+D3", "program": "dft", "values": {"volume": 11.44, "a": 12.233}, "minus_measured": {"volume": -0.21, "a": -0.073}, "volume_above_measured_percent": -1.8, "vCPU_hours": 0.39, "longest_run": "r²SCAN+D3 single point (80 atoms, 3×3×3 k-mesh, spin-polarised): 15 s on 16 vCPUs (AMD EPYC)"}, {"method": "r²SCAN+D4", "program": "dft", "values": {"volume": 11.45, "a": 12.235}, "minus_measured": {"volume": -0.2, "a": -0.071}, "volume_above_measured_percent": -1.7, "vCPU_hours": 0.53, "longest_run": "r²SCAN+D4 relaxation (80 atoms, 3×3×3 k-mesh, 6 steps): 33 s on 16 vCPUs (Intel Xeon)"}, {"method": "r²SCAN+rVV10", "program": "dft", "values": {"volume": 11.44, "a": 12.232}, "minus_measured": {"volume": -0.21, "a": -0.074}, "volume_above_measured_percent": -1.8, "vCPU_hours": 0.57, "longest_run": "r²SCAN+rVV10 single point with band energies (80 atoms, 3×3×3 k-mesh, bands at 8 k-points): 39 s on 16 vCPUs (AMD EPYC)"}], "hybrid functionals": [{"method": "B3LYP", "program": "dft", "values": {"volume": 11.87, "a": 12.385}, "minus_measured": {"volume": 0.22, "a": 0.079}, "volume_above_measured_percent": 2.0, "vCPU_hours": 6.6, "longest_run": "B3LYP relaxation (80 atoms, 2×2×2 k-mesh, 5 steps): 9.6 min on 32 vCPUs (AMD EPYC)"}, {"method": "HSE06", "program": "dft", "values": {"volume": 11.55, "a": 12.272}, "minus_measured": {"volume": -0.1, "a": -0.034}, "volume_above_measured_percent": -0.8, "vCPU_hours": 10, "longest_run": "HSE06 relaxation (80 atoms, 2×2×2 k-mesh, 4 steps): 15 min on 32 vCPUs (Intel Xeon)"}, {"method": "HSE06+D3", "program": "dft", "values": {"volume": 11.29, "a": 12.18}, "minus_measured": {"volume": -0.36, "a": -0.126}, "volume_above_measured_percent": -3.0, "vCPU_hours": 8.3, "longest_run": "HSE06+D3 relaxation (80 atoms, 2×2×2 k-mesh, 4 steps): 12 min on 32 vCPUs (AMD EPYC)"}, {"method": "HSEsol", "program": "dft", "values": {"volume": 11.26, "a": 12.168}, "minus_measured": {"volume": -0.39, "a": -0.138}, "volume_above_measured_percent": -3.3, "vCPU_hours": 6.2, "longest_run": "HSEsol relaxation (80 atoms, 2×2×2 k-mesh, 5 steps): 9.1 min on 32 vCPUs (AMD EPYC)"}, {"method": "PBE0", "program": "dft", "values": {"volume": 11.55, "a": 12.271}, "minus_measured": {"volume": -0.1, "a": -0.035}, "volume_above_measured_percent": -0.8, "vCPU_hours": 11, "longest_run": "PBE0 relaxation (80 atoms, 2×2×2 k-mesh, 4 steps): 15 min on 32 vCPUs (Intel Xeon)"}, {"method": "r²SCAN0", "program": "dft", "values": {"volume": 11.34, "a": 12.197}, "minus_measured": {"volume": -0.31, "a": -0.109}, "volume_above_measured_percent": -2.6, "vCPU_hours": 16, "longest_run": "r²SCAN0 relaxation (80 atoms, 2×2×2 k-mesh, 4 steps): 27 min on 32 vCPUs (Intel Xeon)"}, {"method": "r²SCANh", "program": "dft", "values": {"volume": 11.45, "a": 12.237}, "minus_measured": {"volume": -0.2, "a": -0.069}, "volume_above_measured_percent": -1.7, "vCPU_hours": 18, "longest_run": "r²SCANh relaxation (80 atoms, 2×2×2 k-mesh, 4 steps): 28 min on 32 vCPUs (AMD EPYC)"}]}}